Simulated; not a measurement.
{"formula": "ZrSiO4", "space_group": "I4_1/amd", "property": "sound and Debye temperature", "units": {"Debye temperature": "K"}, "notes": ["The starting structure is a measured one from the Crystallography Open Database, with 12 atoms in the primitive cell.", "A method without structure_from relaxed the crystal itself. Its time sums all of its runs on this crystal, with any search of magnetic orders. A method with structure_from starts from that ground state, whose runs its time leaves out, and so does one with relaxed_again_from, which then relaxes the crystal by its own method. Runs on elements and free atoms, which many crystals share, are mostly left out too. Machines differ, so like runs' times can differ severalfold. K-points are counted before symmetry."], "measured": [{"quantity": "Debye temperature", "value": 718, "conditions": "from the elastic constants, on a single crystal", "source": "assessed by Robie, USGS Open-File Report 88-663, 1988"}], "calculated": {"hybrid functionals": [{"method": "B3LYP, from the polycrystal's moduli", "program": "dft", "structure_from": "B3LYP", "calculation": "small strains in a hybrid", "notes": ["The DFT code strained the relaxed crystal in B3LYP. Its stresses are corrected for a coarse k-mesh by runs of r²SCAN."], "values": {"Debye temperature": 714}, "minus_measured": {"Debye temperature": -4}, "vCPU_hours": 0.74, "longest_run": "B3LYP relaxation in a fixed cell for the elastic constants (12 atoms, 3×3×3 k-mesh, 5 steps): 48 s on 16 vCPUs (AMD EPYC)"}, {"method": "HSE06+D3, from the polycrystal's moduli", "program": "dft", "structure_from": "HSE06+D3", "calculation": "small strains in HSE06", "notes": ["The DFT code strained the relaxed crystal in HSE06+D3. Its stresses are corrected for a coarse k-mesh by runs of r²SCAN+rVV10."], "values": {"Debye temperature": 730}, "minus_measured": {"Debye temperature": 12}, "vCPU_hours": 2.1, "longest_run": "HSE06+D3 relaxation in a fixed cell for the elastic constants (12 atoms, 3×3×3 k-mesh, 3 steps): 80 s on 16 vCPUs (Intel Xeon)"}, {"method": "HSE06, from the polycrystal's moduli", "program": "dft", "structure_from": "HSE06", "calculation": "small strains in HSE06", "notes": ["The DFT code strained the relaxed crystal in HSE06. Its stresses are corrected for a coarse k-mesh by runs of r²SCAN."], "values": {"Debye temperature": 720}, "minus_measured": {"Debye temperature": 2}, "vCPU_hours": 1.6, "longest_run": "HSE06 relaxation in a fixed cell for the elastic constants (12 atoms, 3×3×3 k-mesh, 6 steps): 1.9 min on 16 vCPUs (Intel Xeon)"}, {"method": "HSEsol, from the polycrystal's moduli", "program": "dft", "structure_from": "HSEsol", "calculation": "small strains in a hybrid", "notes": ["The DFT code strained the relaxed crystal in HSEsol. Its stresses are corrected for a coarse k-mesh by runs of r²SCAN."], "values": {"Debye temperature": 729}, "minus_measured": {"Debye temperature": 11}, "vCPU_hours": 0.82, "longest_run": "HSEsol relaxation in a fixed cell for the elastic constants (12 atoms, 3×3×3 k-mesh, 3 steps): 33 s on 16 vCPUs (AMD EPYC)"}, {"method": "PBE0, from the polycrystal's moduli", "program": "dft", "structure_from": "PBE0", "calculation": "small strains in a hybrid", "notes": ["The DFT code strained the relaxed crystal in PBE0. Its stresses are corrected for a coarse k-mesh by runs of r²SCAN."], "values": {"Debye temperature": 721}, "minus_measured": {"Debye temperature": 3}, "vCPU_hours": 1.8, "longest_run": "PBE0 relaxation in a fixed cell for the elastic constants (12 atoms, 3×3×3 k-mesh, 6 steps): 2.6 min on 16 vCPUs (AMD EPYC)"}, {"method": "r²SCAN0, from the polycrystal's moduli", "program": "dft", "structure_from": "r²SCAN0", "calculation": "small strains in a hybrid", "notes": ["The DFT code strained the relaxed crystal in r²SCAN0. Its stresses are corrected for a coarse k-mesh by runs of r²SCAN."], "values": {"Debye temperature": 738}, "minus_measured": {"Debye temperature": 20}, "vCPU_hours": 1.3, "longest_run": "r²SCAN0 relaxation in a fixed cell for the elastic constants (12 atoms, 3×3×3 k-mesh, 3 steps): 79 s on 16 vCPUs (Intel Xeon)"}, {"method": "r²SCANh, from the polycrystal's moduli", "program": "dft", "structure_from": "r²SCANh", "calculation": "small strains in a hybrid", "notes": ["The DFT code strained the relaxed crystal in r²SCANh. Its stresses are corrected for a coarse k-mesh by runs of r²SCAN."], "values": {"Debye temperature": 726}, "minus_measured": {"Debye temperature": 8}, "vCPU_hours": 0.91, "longest_run": "r²SCANh relaxation in a fixed cell for the elastic constants (12 atoms, 3×3×3 k-mesh, 3 steps): 52 s on 16 vCPUs (AMD EPYC)"}]}}